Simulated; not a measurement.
{"formula": "TlInTe2", "space_group": "I4/mcm", "property": "cell", "units": {"volume": "Å³ per atom", "a": "Å", "c": "Å"}, "notes": ["The measured volume is a single paper's, mostly at room temperature, and other papers' can differ from it by 1 or 2%.", "A calculated cell leaves out zero-point and thermal expansion, unless its method names them.", "The starting structure is a measured one from the Crystallography Open Database, with 8 atoms in the primitive cell.", "A method without structure_from relaxed the crystal itself. Its time sums all of its runs on this crystal, with any search of magnetic orders. A method with structure_from starts from that ground state, whose runs its time leaves out, and so does one with relaxed_again_from, which then relaxes the crystal by its own method. Runs on elements and free atoms, which many crystals share, are mostly left out too. Machines differ, so like runs' times can differ severalfold. K-points are counted before symmetry."], "measured": [{"quantity": "volume", "value": 32.28, "conditions": "at an unlisted temperature", "source": "Banys et al., Materials Letters 9, 269, 1990; COD 1537729"}, {"quantity": "a", "value": 8.478, "conditions": "at an unlisted temperature", "source": "Banys et al., Materials Letters 9, 269, 1990; COD 1537729"}, {"quantity": "c", "value": 7.185, "conditions": "at an unlisted temperature", "source": "Banys et al., Materials Letters 9, 269, 1990; COD 1537729"}], "calculated": {"the local density approximation": [{"method": "LDA", "program": "our DFT code", "values": {"volume": 30.24, "a": 8.287, "c": 7.045}, "minus_measured": {"volume": -2.04, "a": -0.191, "c": -0.14}, "volume_above_measured_percent": -6.3, "vCPU_hours": 0.19, "longest_run": "Our DFT code, LDA relaxation (8 atoms, 192 k-points, 4 steps): 33 s on 4 vCPUs (Intel Xeon)"}], "GGAs": [{"method": "AM05", "program": "VASP 6.6.1", "values": {"volume": 32.34, "a": 8.497, "c": 7.167}, "minus_measured": {"volume": 0.06, "a": 0.019, "c": -0.018}, "volume_above_measured_percent": 0.2}, {"method": "BLYP", "program": "our DFT code", "values": {"volume": 39.62, "a": 9.157, "c": 7.56}, "minus_measured": {"volume": 7.34, "a": 0.679, "c": 0.375}, "volume_above_measured_percent": 22.8, "vCPU_hours": 0.1, "longest_run": "Our DFT code, BLYP relaxation (8 atoms, 4×4×4 k-mesh, 8 steps): 40 s on 4 vCPUs (Intel Xeon)"}, {"method": "PBE", "program": "VASP 6.6.1", "values": {"volume": 34.69, "a": 8.712, "c": 7.313}, "minus_measured": {"volume": 2.41, "a": 0.234, "c": 0.128}, "volume_above_measured_percent": 7.5}, {"method": "PBE", "program": "our DFT code", "values": {"volume": 34.69, "a": 8.711, "c": 7.314}, "minus_measured": {"volume": 2.41, "a": 0.233, "c": 0.129}, "volume_above_measured_percent": 7.5, "vCPU_hours": 0.11, "longest_run": "Our DFT code, PBE relaxation (8 atoms, 144 k-points, 4 steps): 31 s on 4 vCPUs (Intel Xeon)"}, {"method": "PBEsol", "program": "our DFT code", "values": {"volume": 31.48, "a": 8.404, "c": 7.132}, "minus_measured": {"volume": -0.8, "a": -0.074, "c": -0.053}, "volume_above_measured_percent": -2.5, "vCPU_hours": 0.15, "longest_run": "Our DFT code, PBEsol relaxation (8 atoms, 192 k-points, 4 steps): 34 s on 4 vCPUs (Intel Xeon)"}, {"method": "PBEsol", "program": "VASP 6.6.1", "values": {"volume": 31.48, "a": 8.406, "c": 7.13}, "minus_measured": {"volume": -0.8, "a": -0.072, "c": -0.055}, "volume_above_measured_percent": -2.5}, {"method": "revPBE", "program": "our DFT code", "values": {"volume": 36.85, "a": 8.914, "c": 7.421}, "minus_measured": {"volume": 4.57, "a": 0.436, "c": 0.236}, "volume_above_measured_percent": 14.2, "vCPU_hours": 0.11, "longest_run": "Our DFT code, revPBE relaxation (8 atoms, 4×4×4 k-mesh, 8 steps): 39 s on 4 vCPUs (Intel Xeon)"}, {"method": "RPBE", "program": "our DFT code", "values": {"volume": 37.85, "a": 9.006, "c": 7.466}, "minus_measured": {"volume": 5.57, "a": 0.528, "c": 0.281}, "volume_above_measured_percent": 17.3, "vCPU_hours": 0.1, "longest_run": "Our DFT code, RPBE relaxation (8 atoms, 4×4×4 k-mesh, 8 steps): 38 s on 4 vCPUs (Intel Xeon)"}], "GGAs with dispersion forces": [{"method": "BEEF-vdW", "program": "VASP 6.6.1", "values": {"volume": 36.02, "a": 8.824, "c": 7.403}, "minus_measured": {"volume": 3.74, "a": 0.346, "c": 0.218}, "volume_above_measured_percent": 11.6}, {"method": "optB86b-vdW", "program": "VASP 6.6.1", "values": {"volume": 32.79, "a": 8.516, "c": 7.234}, "minus_measured": {"volume": 0.51, "a": 0.038, "c": 0.049}, "volume_above_measured_percent": 1.6}, {"method": "optB88-vdW", "program": "VASP 6.6.1", "values": {"volume": 33.92, "a": 8.621, "c": 7.303}, "minus_measured": {"volume": 1.64, "a": 0.143, "c": 0.118}, "volume_above_measured_percent": 5.1}, {"method": "rev-vdW-DF2", "program": "VASP 6.6.1", "values": {"volume": 33.21, "a": 8.559, "c": 7.255}, "minus_measured": {"volume": 0.93, "a": 0.081, "c": 0.07}, "volume_above_measured_percent": 2.9}, {"method": "rVV10", "program": "VASP 6.6.1", "values": {"volume": 34.45, "a": 8.664, "c": 7.343}, "minus_measured": {"volume": 2.17, "a": 0.186, "c": 0.158}, "volume_above_measured_percent": 6.7}, {"method": "vdW-DF-cx", "program": "VASP 6.6.1", "values": {"volume": 31.81, "a": 8.422, "c": 7.176}, "minus_measured": {"volume": -0.47, "a": -0.056, "c": -0.009}, "volume_above_measured_percent": -1.4}, {"method": "vdW-DF2", "program": "VASP 6.6.1", "values": {"volume": 38.92, "a": 9.046, "c": 7.609}, "minus_measured": {"volume": 6.64, "a": 0.568, "c": 0.424}, "volume_above_measured_percent": 20.6}, {"method": "vdW-DF3-opt2", "program": "VASP 6.6.1", "values": {"volume": 32.88, "a": 8.527, "c": 7.236}, "minus_measured": {"volume": 0.6, "a": 0.049, "c": 0.051}, "volume_above_measured_percent": 1.9}], "meta-GGAs": [{"method": "LAK", "program": "VASP 6.6.1", "values": {"volume": 37.62, "a": 8.979, "c": 7.465}, "minus_measured": {"volume": 5.34, "a": 0.501, "c": 0.28}, "volume_above_measured_percent": 16.5}, {"method": "MS2", "program": "VASP 6.6.1", "values": {"volume": 32.13, "a": 8.468, "c": 7.17}, "minus_measured": {"volume": -0.15, "a": -0.01, "c": -0.015}, "volume_above_measured_percent": -0.4}, {"method": "revTPSS", "program": "VASP 6.6.1", "values": {"volume": 32.15, "a": 8.467, "c": 7.176}, "minus_measured": {"volume": -0.13, "a": -0.011, "c": -0.009}, "volume_above_measured_percent": -0.4}, {"method": "r²SCAN", "program": "our DFT code", "values": {"volume": 34.09, "a": 8.657, "c": 7.278}, "minus_measured": {"volume": 1.81, "a": 0.179, "c": 0.093}, "volume_above_measured_percent": 5.6, "vCPU_hours": 0.16, "longest_run": "Our DFT code, r²SCAN relaxation (8 atoms, 144 k-points, 5 steps): 59 s on 4 vCPUs (Intel Xeon)"}, {"method": "r²SCAN", "program": "VASP 6.6.1", "values": {"volume": 34.11, "a": 8.659, "c": 7.277}, "minus_measured": {"volume": 1.83, "a": 0.181, "c": 0.092}, "volume_above_measured_percent": 5.7}, {"method": "r²SCAN", "program": "ABINIT 10.8.3", "values": {"volume": 34.1, "a": 8.659, "c": 7.277}, "minus_measured": {"volume": 1.82, "a": 0.181, "c": 0.092}, "volume_above_measured_percent": 5.6}, {"method": "r²SCAN+D3", "program": "our DFT code", "values": {"volume": 33.16, "a": 8.561, "c": 7.239}, "minus_measured": {"volume": 0.88, "a": 0.083, "c": 0.054}, "volume_above_measured_percent": 2.7, "vCPU_hours": 0.2, "longest_run": "Our DFT code, r²SCAN+D3 relaxation (8 atoms, 32 k-points, 13 steps): 71 s on 4 vCPUs (Intel Xeon)"}, {"method": "r²SCAN+D4", "program": "our DFT code", "values": {"volume": 33.74, "a": 8.612, "c": 7.278}, "minus_measured": {"volume": 1.46, "a": 0.134, "c": 0.093}, "volume_above_measured_percent": 4.5, "vCPU_hours": 0.19, "longest_run": "Our DFT code, r²SCAN+D4 relaxation (8 atoms, 144 k-points, 6 steps): 74 s on 4 vCPUs (Intel Xeon)"}, {"method": "r²SCAN+rVV10", "program": "our DFT code", "values": {"volume": 32.79, "a": 8.525, "c": 7.22}, "minus_measured": {"volume": 0.51, "a": 0.047, "c": 0.035}, "volume_above_measured_percent": 1.6, "vCPU_hours": 0.55, "longest_run": "Our DFT code, r²SCAN+rVV10 relaxation (8 atoms, 4×4×4 k-mesh, 5 steps): 60 s on 4 vCPUs (Intel Xeon)"}, {"method": "SCAN", "program": "VASP 6.6.1", "values": {"volume": 33.54, "a": 8.608, "c": 7.243}, "minus_measured": {"volume": 1.26, "a": 0.13, "c": 0.058}, "volume_above_measured_percent": 3.9}], "hybrid functionals": [{"method": "B3LYP", "program": "our DFT code", "values": {"volume": 37.98, "a": 9.016, "c": 7.476}, "minus_measured": {"volume": 5.7, "a": 0.538, "c": 0.291}, "volume_above_measured_percent": 17.7, "vCPU_hours": 1.3, "longest_run": "Our DFT code, B3LYP relaxation (8 atoms, 3×3×3 k-mesh, 5 steps): 3.6 min on 16 vCPUs (Intel Xeon)"}, {"method": "HSE06", "program": "our DFT code", "values": {"volume": 34.01, "a": 8.648, "c": 7.277}, "minus_measured": {"volume": 1.73, "a": 0.17, "c": 0.092}, "volume_above_measured_percent": 5.4, "vCPU_hours": 1.5, "longest_run": "Our DFT code, HSE06 single point with band energies (8 atoms, 4×4×4 k-mesh, bands at 4 k-points): 2.4 min on 16 vCPUs (Intel Xeon)"}, {"method": "HSE06", "program": "VASP 6.6.1", "values": {"volume": 33.87, "a": 8.643, "c": 7.255}, "minus_measured": {"volume": 1.59, "a": 0.165, "c": 0.07}, "volume_above_measured_percent": 4.9}, {"method": "HSE06+D3", "program": "our DFT code", "values": {"volume": 30.71, "a": 8.31, "c": 7.115}, "minus_measured": {"volume": -1.57, "a": -0.168, "c": -0.07}, "volume_above_measured_percent": -4.9, "vCPU_hours": 1.4, "longest_run": "Our DFT code, HSE06+D3 relaxation (8 atoms, 3×3×3 k-mesh, 6 steps): 2.6 min on 16 vCPUs (Intel Xeon)"}, {"method": "HSEsol", "program": "our DFT code", "values": {"volume": 31.91, "a": 8.442, "c": 7.163}, "minus_measured": {"volume": -0.37, "a": -0.036, "c": -0.022}, "volume_above_measured_percent": -1.1, "vCPU_hours": 1.4, "longest_run": "Our DFT code, HSEsol relaxation (8 atoms, 3×3×3 k-mesh, 5 steps): 2.6 min on 16 vCPUs (AMD EPYC)"}, {"method": "PBE0", "program": "our DFT code", "values": {"volume": 33.97, "a": 8.643, "c": 7.276}, "minus_measured": {"volume": 1.69, "a": 0.165, "c": 0.091}, "volume_above_measured_percent": 5.2, "vCPU_hours": 0.75, "longest_run": "Our DFT code, PBE0 relaxation (8 atoms, 3×3×3 k-mesh, 4 steps): 77 s on 16 vCPUs (Intel Xeon)"}, {"method": "r²SCAN0", "program": "our DFT code", "values": {"volume": 33.85, "a": 8.635, "c": 7.262}, "minus_measured": {"volume": 1.57, "a": 0.157, "c": 0.077}, "volume_above_measured_percent": 4.9, "vCPU_hours": 1.2, "longest_run": "Our DFT code, r²SCAN0 relaxation (8 atoms, 3×3×3 k-mesh, 4 steps): 3.0 min on 16 vCPUs (Intel Xeon)"}, {"method": "r²SCANh", "program": "our DFT code", "values": {"volume": 34.01, "a": 8.648, "c": 7.276}, "minus_measured": {"volume": 1.73, "a": 0.17, "c": 0.091}, "volume_above_measured_percent": 5.4, "vCPU_hours": 1.5, "longest_run": "Our DFT code, r²SCANh relaxation (8 atoms, 3×3×3 k-mesh, 4 steps): 2.5 min on 16 vCPUs (Intel Xeon)"}]}, "without_a_value": [{"methods": ["r²SCAN-L in VASP"], "why": "Our set-up doesn't run it."}, {"methods": ["OFR2 in VASP"], "why": "Our set-up doesn't run it."}], "notes_on_the_results": {"notes_on_several_methods": [{"methods": ["optB86b-vdW", "optB88-vdW", "rev-vdW-DF2", "vdW-DF-cx", "vdW-DF3-opt2"], "note": "These runs have the PAW file Te_sv_GW, which has Te's 4s, 4p and 4d shells in the valence, though most of our runs in VASP freeze those."}]}}